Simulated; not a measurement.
{"formula": "UN", "space_group": "Fm-3m", "property": "cell", "units": {"volume": "Å³ per atom", "a": "Å"}, "notes": ["The measured volume is a single paper's, mostly at room temperature, and other papers' can differ from it by 1 or 2%.", "A calculated cell leaves out zero-point and thermal expansion, unless its method names them.", "The starting structure is a measured one from the Crystallography Open Database, with 2 atoms in the primitive cell.", "Each ground state has the lowest of a few collinear magnetic orders, which needn't be the real crystal's.", "A method without structure_from relaxed the crystal itself. Its time sums all of its runs on this crystal, with any search of magnetic orders. A method with structure_from starts from that ground state, whose runs its time leaves out, and so does one with relaxed_again_from, which then relaxes the crystal by its own method. Runs on elements and free atoms, which many crystals share, are mostly left out too. Machines differ, so like runs' times can differ severalfold. K-points are counted before symmetry."], "measured": [{"quantity": "volume", "value": 14.62, "conditions": "at an unlisted temperature", "source": "Monatshefte für Chemie 110, 1109, 1979; COD 1537957"}, {"quantity": "a", "value": 4.89, "conditions": "at an unlisted temperature", "source": "Monatshefte für Chemie 110, 1109, 1979; COD 1537957"}], "calculated": {"learned potentials": [{"method": "MACE-MPA-0 (a learned potential that was trained on PBE), at its own relaxed structure and not DFT's", "program": "UPET 0.3.1; MACE 0.3.16; ASE 3.30", "calculation": "a look by learned potentials", "values": {"volume": 14.42}, "minus_measured": {"volume": -0.2}, "vCPU_hours": 0.31, "longest_run": "The learned potentials MACE-MPA-0, PET-OMat and PET-OMATPES, relaxation in each (41 atoms): 48 s on 4 vCPUs (AMD EPYC)", "time_is_shared_with": ["PET-OMATPES", "PET-OMat"]}, {"method": "PET-OMat (a learned potential that was trained on PBE), at its own relaxed structure and not DFT's", "program": "UPET 0.3.1; MACE 0.3.16; ASE 3.30", "calculation": "a look by learned potentials", "values": {"volume": 14.33}, "minus_measured": {"volume": -0.29}, "vCPU_hours": 0.31, "longest_run": "The learned potentials MACE-MPA-0, PET-OMat and PET-OMATPES, relaxation in each (41 atoms): 48 s on 4 vCPUs (AMD EPYC)", "time_is_shared_with": ["PET-OMATPES", "MACE-MPA-0"]}, {"method": "PET-OMATPES (a learned potential that was trained on r²SCAN), at its own relaxed structure and not DFT's", "program": "UPET 0.3.1; MACE 0.3.16; ASE 3.30", "calculation": "a look by learned potentials", "values": {"volume": 14.46}, "minus_measured": {"volume": -0.16}, "vCPU_hours": 0.31, "longest_run": "The learned potentials MACE-MPA-0, PET-OMat and PET-OMATPES, relaxation in each (41 atoms): 48 s on 4 vCPUs (AMD EPYC)", "time_is_shared_with": ["PET-OMat", "MACE-MPA-0"]}], "the local density approximation": [{"method": "LDA", "program": "our DFT code", "values": {"volume": 13.7, "a": 4.786}, "minus_measured": {"volume": -0.92, "a": -0.104}, "volume_above_measured_percent": -6.3, "magnetic_order": "ferromagnetic", "vCPU_hours": 1.3, "longest_run": "Our DFT code, LDA relaxation (4 atoms, 4,000 k-points, spin-polarised, 6 steps): 2.3 min on 16 vCPUs (AMD EPYC)"}], "GGAs": [{"method": "AM05", "program": "VASP 6.6.1", "values": {"volume": 13.79, "a": 4.796}, "minus_measured": {"volume": -0.83, "a": -0.094}, "volume_above_measured_percent": -5.7, "magnetic_order": "ferromagnetic"}, {"method": "BLYP", "program": "our DFT code", "values": {"volume": 15.23, "a": 4.957}, "minus_measured": {"volume": 0.61, "a": 0.067}, "volume_above_measured_percent": 4.2, "magnetic_order": "ferromagnetic", "vCPU_hours": 0.58, "longest_run": "Our DFT code, BLYP relaxation (8 atoms, 324 k-points, spin-polarised, 6 steps): 53 s on 4 vCPUs (AMD EPYC)"}, {"method": "PBE", "program": "VASP 6.6.1", "values": {"volume": 14.38, "a": 4.863}, "minus_measured": {"volume": -0.24, "a": -0.027}, "volume_above_measured_percent": -1.6, "magnetic_order": "ferromagnetic"}, {"method": "PBE", "program": "our DFT code", "values": {"volume": 14.43, "a": 4.869}, "minus_measured": {"volume": -0.19, "a": -0.021}, "volume_above_measured_percent": -1.3, "magnetic_order": "ferromagnetic", "vCPU_hours": 0.59, "longest_run": "Our DFT code, PBE relaxation (8 atoms, 432 k-points, spin-polarised, 6 steps): 39 s on 16 vCPUs (AMD EPYC)"}, {"method": "PBEsol", "program": "our DFT code", "values": {"volume": 13.92, "a": 4.811}, "minus_measured": {"volume": -0.7, "a": -0.079}, "volume_above_measured_percent": -4.8, "magnetic_order": "ferromagnetic", "vCPU_hours": 0.78, "longest_run": "Our DFT code, PBEsol single point (8 atoms, 2,000 k-points, spin-polarised): 47 s on 16 vCPUs (Intel Xeon)"}, {"method": "PBEsol", "program": "VASP 6.6.1", "values": {"volume": 13.89, "a": 4.807}, "minus_measured": {"volume": -0.73, "a": -0.083}, "volume_above_measured_percent": -5.0, "magnetic_order": "ferromagnetic"}, {"method": "revPBE", "program": "our DFT code", "values": {"volume": 14.61, "a": 4.889}, "minus_measured": {"volume": -0.01, "a": -0.001}, "volume_above_measured_percent": 0.0, "magnetic_order": "ferromagnetic", "vCPU_hours": 0.71, "longest_run": "Our DFT code, revPBE relaxation (8 atoms, 432 k-points, spin-polarised, 6 steps): 46 s on 16 vCPUs (Intel Xeon)"}, {"method": "RPBE", "program": "our DFT code", "values": {"volume": 14.68, "a": 4.897}, "minus_measured": {"volume": 0.06, "a": 0.007}, "volume_above_measured_percent": 0.4, "magnetic_order": "ferromagnetic", "vCPU_hours": 0.69, "longest_run": "Our DFT code, RPBE relaxation (4 atoms, 4,000 k-points, spin-polarised, 5 steps): 70 s on 16 vCPUs (AMD EPYC)"}], "GGAs with dispersion forces": [{"method": "BEEF-vdW", "program": "VASP 6.6.1", "values": {"volume": 14.78, "a": 4.908}, "minus_measured": {"volume": 0.16, "a": 0.018}, "volume_above_measured_percent": 1.1, "magnetic_order": "ferromagnetic"}, {"method": "optB86b-vdW", "program": "VASP 6.6.1", "values": {"volume": 14.23, "a": 4.846}, "minus_measured": {"volume": -0.39, "a": -0.044}, "volume_above_measured_percent": -2.6, "magnetic_order": "ferromagnetic"}, {"method": "optB88-vdW", "program": "VASP 6.6.1", "values": {"volume": 14.52, "a": 4.879}, "minus_measured": {"volume": -0.1, "a": -0.011}, "volume_above_measured_percent": -0.7, "magnetic_order": "ferromagnetic"}, {"method": "PBE+D3", "program": "our DFT code", "values": {"volume": 14.08, "a": 4.829}, "minus_measured": {"volume": -0.54, "a": -0.061}, "volume_above_measured_percent": -3.7, "magnetic_order": "ferromagnetic", "vCPU_hours": 0.76, "longest_run": "Our DFT code, PBE+D3 single point (8 atoms, 2,000 k-points, spin-polarised): 54 s on 16 vCPUs (Intel Xeon)"}, {"method": "rev-vdW-DF2", "program": "VASP 6.6.1", "values": {"volume": 14.24, "a": 4.848}, "minus_measured": {"volume": -0.38, "a": -0.042}, "volume_above_measured_percent": -2.6, "magnetic_order": "ferromagnetic"}, {"method": "revPBE+D3", "program": "our DFT code", "values": {"volume": 13.95, "a": 4.814}, "minus_measured": {"volume": -0.67, "a": -0.076}, "volume_above_measured_percent": -4.6, "magnetic_order": "ferromagnetic", "vCPU_hours": 0.65, "longest_run": "Our DFT code, revPBE+D3 relaxation (4 atoms, 3,872 k-points, spin-polarised, 4 steps): 43 s on 16 vCPUs (Intel Xeon)"}, {"method": "rVV10", "program": "VASP 6.6.1", "values": {"volume": 14.94, "a": 4.926}, "minus_measured": {"volume": 0.32, "a": 0.036}, "volume_above_measured_percent": 2.2, "magnetic_order": "ferromagnetic"}, {"method": "vdW-DF-cx", "program": "VASP 6.6.1", "values": {"volume": 14.05, "a": 4.826}, "minus_measured": {"volume": -0.57, "a": -0.064}, "volume_above_measured_percent": -3.9, "magnetic_order": "ferromagnetic"}, {"method": "vdW-DF2", "program": "VASP 6.6.1", "values": {"volume": 15.89, "a": 5.028}, "minus_measured": {"volume": 1.27, "a": 0.138}, "volume_above_measured_percent": 8.7, "magnetic_order": "ferromagnetic, undecided"}, {"method": "vdW-DF3-opt2", "program": "VASP 6.6.1", "values": {"volume": 14.2, "a": 4.843}, "minus_measured": {"volume": -0.42, "a": -0.047}, "volume_above_measured_percent": -2.9, "magnetic_order": "ferromagnetic"}], "meta-GGAs": [{"method": "LAK", "program": "VASP 6.6.1", "values": {"volume": 15.41}, "minus_measured": {"volume": 0.79}, "volume_above_measured_percent": 5.4, "magnetic_order": "antiferromagnetic"}, {"method": "MS2", "program": "VASP 6.6.1", "notes": ["In our tests on magnetic metals, MS2's runs in VASP on one structure settled in states up to 0.17 eV per atom apart."], "values": {"volume": 13.95, "a": 4.815}, "minus_measured": {"volume": -0.67, "a": -0.075}, "volume_above_measured_percent": -4.5, "magnetic_order": "ferromagnetic"}, {"method": "OFR2", "program": "VASP 6.6.1", "values": {"volume": 14.12, "a": 4.834}, "minus_measured": {"volume": -0.5, "a": -0.056}, "volume_above_measured_percent": -3.4, "magnetic_order": "ferromagnetic"}, {"method": "revTPSS", "program": "VASP 6.6.1", "values": {"volume": 14.1, "a": 4.832}, "minus_measured": {"volume": -0.52, "a": -0.058}, "volume_above_measured_percent": -3.5, "magnetic_order": "ferromagnetic"}, {"method": "r²SCAN", "program": "our DFT code", "values": {"volume": 14.8}, "minus_measured": {"volume": 0.18}, "volume_above_measured_percent": 1.2, "magnetic_order": "antiferromagnetic", "vCPU_hours": 1.3, "longest_run": "Our DFT code, r²SCAN relaxation (4 atoms, 4,000 k-points, spin-polarised, 4 steps): 80 s on 16 vCPUs (Intel Xeon)"}, {"method": "r²SCAN", "program": "VASP 6.6.1", "values": {"volume": 14.73}, "minus_measured": {"volume": 0.11}, "volume_above_measured_percent": 0.8, "magnetic_order": "antiferromagnetic"}, {"method": "r²SCAN+D3", "program": "our DFT code", "values": {"volume": 14.61}, "minus_measured": {"volume": -0.01}, "volume_above_measured_percent": 0.0, "magnetic_order": "antiferromagnetic", "vCPU_hours": 1.1, "longest_run": "Our DFT code, r²SCAN+D3 relaxation (4 atoms, 4,000 k-points, spin-polarised, 4 steps): 1.9 min on 16 vCPUs (Intel Xeon)"}, {"method": "r²SCAN+D4", "program": "our DFT code", "values": {"volume": 14.66}, "minus_measured": {"volume": 0.04}, "volume_above_measured_percent": 0.3, "magnetic_order": "antiferromagnetic", "vCPU_hours": 0.86, "longest_run": "Our DFT code, r²SCAN+D4 relaxation (4 atoms, 4,000 k-points, spin-polarised, 4 steps): 66 s on 16 vCPUs (Intel Xeon)"}, {"method": "r²SCAN+rVV10", "program": "our DFT code", "values": {"volume": 14.63}, "minus_measured": {"volume": 0.01}, "volume_above_measured_percent": 0.1, "magnetic_order": "antiferromagnetic", "vCPU_hours": 1.2, "longest_run": "Our DFT code, r²SCAN+rVV10 relaxation (4 atoms, 864 k-points, spin-polarised, 6 steps): 88 s on 16 vCPUs (AMD EPYC)"}, {"method": "r²SCAN-L", "program": "VASP 6.6.1", "values": {"volume": 14.94, "a": 4.926}, "minus_measured": {"volume": 0.32, "a": 0.036}, "volume_above_measured_percent": 2.2, "magnetic_order": "antiferromagnetic"}, {"method": "SCAN", "program": "VASP 6.6.1", "notes": ["In our first four compounds of uranium, SCAN in VASP lay unusually far from r²SCAN, by 0.6 to 0.9 eV per U and 3 to 5% in volume. We haven't checked whether that comes from the functional or from its PAW file, which was made for PBE."], "values": {"volume": 14.08, "a": 4.829}, "minus_measured": {"volume": -0.54, "a": -0.061}, "volume_above_measured_percent": -3.7, "magnetic_order": "ferromagnetic"}], "hybrid functionals": [{"method": "B3LYP", "program": "our DFT code", "values": {"volume": 15.68, "a": 5.006}, "minus_measured": {"volume": 1.06, "a": 0.116}, "volume_above_measured_percent": 7.3, "magnetic_order": "ferrimagnetic, undecided", "vCPU_hours": 54, "longest_run": "Our DFT code, B3LYP relaxation (4 atoms, 864 k-points, spin-polarised, 8 steps): 1.7 h on 16 vCPUs (AMD EPYC)"}, {"method": "HSE06", "program": "our DFT code", "values": {"volume": 14.92, "a": 4.924}, "minus_measured": {"volume": 0.3, "a": 0.034}, "volume_above_measured_percent": 2.1, "magnetic_order": "ferrimagnetic, undecided", "vCPU_hours": 40, "longest_run": "Our DFT code, HSE06 relaxation (4 atoms, 864 k-points, spin-polarised, 7 steps): 1.7 h on 16 vCPUs (Intel Xeon)"}, {"method": "HSE06+D3", "program": "our DFT code", "values": {"volume": 14.35, "a": 4.861}, "minus_measured": {"volume": -0.27, "a": -0.029}, "volume_above_measured_percent": -1.8, "magnetic_order": "ferrimagnetic", "vCPU_hours": 29, "longest_run": "Our DFT code, HSE06+D3 relaxation (4 atoms, 864 k-points, spin-polarised, 10 steps): 77 min on 16 vCPUs (AMD EPYC)"}, {"method": "HSEsol", "program": "our DFT code", "values": {"volume": 14.53, "a": 4.88}, "minus_measured": {"volume": -0.09, "a": -0.01}, "volume_above_measured_percent": -0.6, "magnetic_order": "ferrimagnetic", "vCPU_hours": 45, "longest_run": "Our DFT code, HSEsol relaxation (4 atoms, 864 k-points, spin-polarised, 16 steps): 2.3 h on 16 vCPUs (AMD EPYC)"}, {"method": "PBE0", "program": "our DFT code", "values": {"volume": 14.98, "a": 4.93}, "minus_measured": {"volume": 0.36, "a": 0.04}, "volume_above_measured_percent": 2.5, "magnetic_order": "ferrimagnetic, undecided", "vCPU_hours": 73, "longest_run": "Our DFT code, PBE0 single point (4 atoms, 864 k-points, spin-polarised): 2.1 h on 16 vCPUs (AMD EPYC)"}, {"method": "r²SCAN0", "program": "our DFT code", "values": {"volume": 15.31, "a": 4.966}, "minus_measured": {"volume": 0.69, "a": 0.076}, "volume_above_measured_percent": 4.8, "magnetic_order": "antiferromagnetic, undecided", "vCPU_hours": 22, "longest_run": "Our DFT code, r²SCAN0 relaxation (4 atoms, 864 k-points, spin-polarised, 6 steps): 38 min on 16 vCPUs (AMD EPYC)"}, {"method": "r²SCANh", "program": "our DFT code", "values": {"volume": 15.07}, "minus_measured": {"volume": 0.45}, "volume_above_measured_percent": 3.1, "magnetic_order": "antiferromagnetic", "vCPU_hours": 27, "longest_run": "Our DFT code, r²SCANh relaxation (4 atoms, 864 k-points, spin-polarised, 7 steps): 48 min on 16 vCPUs (AMD EPYC)", "notes_on_the_results": {"notes": ["Its relaxed structure has space group R-3m, to within 0.1 Å."]}}]}, "without_a_value": [{"methods": ["r²SCAN in ABINIT"], "why": "Our set-up doesn't run it."}], "notes_on_the_results": {"notes_on_several_methods": [{"methods": ["LAK", "r²SCAN", "r²SCAN+D3", "r²SCAN+D4", "r²SCAN+rVV10"], "note": "Its relaxed structure has space group R-3m."}, {"methods": ["B3LYP", "HSE06", "HSE06+D3", "HSEsol", "PBE0"], "note": "Its ground state is ferrimagnetic by opposed spins, unequal in size or number, on sites that are all alike in the starting structure."}]}}